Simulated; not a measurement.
{"formula": "LiCrGe2O6", "space_group": "P2_1/c", "property": "cell", "units": {"volume": "Å³ per atom", "a": "Å", "b": "Å", "c": "Å", "β": "degrees"}, "notes": ["The measured volume is a single paper's, mostly at room temperature, and other papers' can differ from it by 1 or 2%.", "A calculated cell leaves out zero-point and thermal expansion, unless its method names them.", "The starting structure is a measured one from the Crystallography Open Database, with 40 atoms in the primitive cell.", "The ground states with a U are in r²SCAN+U (U = 1 eV on Cr) and PBE+U (U = 2.8 eV on Cr).", "Each ground state has the lowest of a few collinear magnetic orders, which needn't be the real crystal's.", "The measured cell has been carried to the calculated one's setting, which needn't be its paper's.", "A method without structure_from relaxed the crystal itself. Its time sums all of its runs on this crystal, with any search of magnetic orders. A method with structure_from starts from that ground state, whose runs its time leaves out, and so does one with relaxed_again_from, which then relaxes the crystal by its own method. Runs on elements and free atoms, which many crystals share, are mostly left out too. Machines differ, so like runs' times can differ severalfold. K-points are counted before symmetry."], "measured": [{"quantity": "volume", "value": 10.79, "conditions": "at 295 K", "source": "Redhammer et al., Acta Crystallographica C, 2008; COD 2016855"}, {"quantity": "a", "value": 9.52, "conditions": "at 295 K", "source": "Redhammer et al., Acta Crystallographica C, 2008; COD 2016855"}, {"quantity": "b", "value": 8.719, "conditions": "at 295 K", "source": "Redhammer et al., Acta Crystallographica C, 2008; COD 2016855"}, {"quantity": "c", "value": 5.341, "conditions": "at 295 K", "source": "Redhammer et al., Acta Crystallographica C, 2008; COD 2016855"}, {"quantity": "β", "value": 103.15, "conditions": "at 295 K", "source": "Redhammer et al., Acta Crystallographica C, 2008; COD 2016855"}], "calculated": {"the local density approximation": [{"method": "LDA", "program": "our DFT code", "values": {"volume": 10.33, "a": 9.47, "b": 8.561, "c": 5.233, "β": 103.02}, "minus_measured": {"volume": -0.46, "a": -0.05, "b": -0.158, "c": -0.108, "β": -0.13}, "volume_above_measured_percent": -4.3, "magnetic_order": "antiferromagnetic", "vCPU_hours": 2.8, "longest_run": "Our DFT code, LDA single point with band energies (40 atoms, 112 k-points, bands at 67 k-points, spin-polarised): 3.3 min on 16 vCPUs (Intel Xeon)"}], "GGAs": [{"method": "AM05", "program": "VASP 6.6.1", "values": {"volume": 10.86, "a": 9.59, "b": 8.705, "c": 5.34, "β": 102.98}, "minus_measured": {"volume": 0.07, "a": 0.07, "b": -0.014, "c": -0.001, "β": -0.17}, "volume_above_measured_percent": 0.6, "magnetic_order": "antiferromagnetic"}, {"method": "BLYP", "program": "our DFT code", "values": {"volume": 11.59, "a": 9.736, "b": 8.923, "c": 5.473, "β": 102.76}, "minus_measured": {"volume": 0.8, "a": 0.216, "b": 0.204, "c": 0.132, "β": -0.39}, "volume_above_measured_percent": 7.4, "magnetic_order": "antiferromagnetic", "vCPU_hours": 3.1, "longest_run": "Our DFT code, BLYP single point with band energies (40 atoms, 84 k-points, bands at 58 k-points, spin-polarised): 2.3 min on 16 vCPUs (AMD EPYC)"}, {"method": "PBE", "program": "our DFT code", "values": {"volume": 11.21, "a": 9.673, "b": 8.808, "c": 5.402, "β": 102.95}, "minus_measured": {"volume": 0.42, "a": 0.153, "b": 0.089, "c": 0.061, "β": -0.2}, "volume_above_measured_percent": 3.9, "magnetic_order": "antiferromagnetic", "vCPU_hours": 3.6, "longest_run": "Our DFT code, PBE relaxation (40 atoms, 90 k-points, spin-polarised, 5 steps): 3.3 min on 16 vCPUs (Intel Xeon)"}, {"method": "PBEsol", "program": "our DFT code", "values": {"volume": 10.76, "a": 9.576, "b": 8.673, "c": 5.318, "β": 103.03}, "minus_measured": {"volume": -0.03, "a": 0.056, "b": -0.046, "c": -0.023, "β": -0.12}, "volume_above_measured_percent": -0.3, "magnetic_order": "antiferromagnetic", "vCPU_hours": 2.9, "longest_run": "Our DFT code, PBEsol single point with band energies (40 atoms, 96 k-points, bands at 66 k-points, spin-polarised): 2.3 min on 16 vCPUs (Intel Xeon)"}, {"method": "revPBE", "program": "our DFT code", "values": {"volume": 11.55, "a": 9.735, "b": 8.898, "c": 5.472, "β": 102.83}, "minus_measured": {"volume": 0.76, "a": 0.215, "b": 0.179, "c": 0.131, "β": -0.32}, "volume_above_measured_percent": 7.0, "magnetic_order": "ferromagnetic, undecided", "vCPU_hours": 3.3, "longest_run": "Our DFT code, revPBE relaxation (40 atoms, 96 k-points, spin-polarised, 5 steps): 2.1 min on 16 vCPUs (Intel Xeon)"}, {"method": "RPBE", "program": "our DFT code", "values": {"volume": 11.65, "a": 9.755, "b": 8.927, "c": 5.488, "β": 102.76}, "minus_measured": {"volume": 0.86, "a": 0.235, "b": 0.208, "c": 0.147, "β": -0.39}, "volume_above_measured_percent": 8.0, "magnetic_order": "ferromagnetic, undecided", "vCPU_hours": 2.7, "longest_run": "Our DFT code, RPBE single point (40 atoms, 96 k-points, spin-polarised): 90 s on 16 vCPUs (AMD EPYC)"}, {"method": "PBEsol, at 300 K with vibrations, on the crystal relaxed again in that", "program": "Our DFT code; the learned potential PET-OMat", "relaxed_again_from": "r²SCAN+U", "calculation": "quasi-harmonic phonons", "magnetic_order_of_its_ground_state": "ferromagnetic, undecided", "notes": ["Learned potentials only chose its wavevectors and screened its stability."], "values": {"volume": 10.92}, "details": {"volume": "and 10.78 without them"}, "minus_measured": {"volume": 0.13}, "vCPU_hours": 39, "longest_run": "Our DFT code, PBEsol single point (80 atoms, 36 k-points, spin-polarised): 4.1 min on 16 vCPUs (Intel Xeon)"}], "GGAs with dispersion forces": [{"method": "BEEF-vdW", "program": "VASP 6.6.1", "values": {"volume": 11.32, "a": 9.692, "b": 8.844, "c": 5.42, "β": 102.9}, "minus_measured": {"volume": 0.53, "a": 0.172, "b": 0.125, "c": 0.079, "β": -0.25}, "volume_above_measured_percent": 4.9, "magnetic_order": "antiferromagnetic"}, {"method": "optB86b-vdW", "program": "VASP 6.6.1", "values": {"volume": 10.9, "a": 9.613, "b": 8.72, "c": 5.338, "β": 103.07}, "minus_measured": {"volume": 0.11, "a": 0.093, "b": 0.001, "c": -0.003, "β": -0.08}, "volume_above_measured_percent": 1.0, "magnetic_order": "antiferromagnetic"}, {"method": "optB88-vdW", "program": "VASP 6.6.1", "values": {"volume": 11.0, "a": 9.636, "b": 8.753, "c": 5.356, "β": 103.08}, "minus_measured": {"volume": 0.21, "a": 0.116, "b": 0.034, "c": 0.015, "β": -0.07}, "volume_above_measured_percent": 1.9, "magnetic_order": "antiferromagnetic"}, {"method": "PBE+D3", "program": "our DFT code", "values": {"volume": 10.92, "a": 9.613, "b": 8.724, "c": 5.344, "β": 103.03}, "minus_measured": {"volume": 0.13, "a": 0.093, "b": 0.005, "c": 0.003, "β": -0.12}, "volume_above_measured_percent": 1.1, "magnetic_order": "antiferromagnetic", "vCPU_hours": 2.7, "longest_run": "Our DFT code, PBE+D3 single point with band energies (40 atoms, 90 k-points, bands at 67 k-points, spin-polarised): 1.7 min on 16 vCPUs (AMD EPYC)"}, {"method": "rev-vdW-DF2", "program": "VASP 6.6.1", "values": {"volume": 10.93, "a": 9.618, "b": 8.73, "c": 5.343, "β": 103.08}, "minus_measured": {"volume": 0.14, "a": 0.098, "b": 0.011, "c": 0.002, "β": -0.07}, "volume_above_measured_percent": 1.2, "magnetic_order": "antiferromagnetic"}, {"method": "revPBE+D3", "program": "our DFT code", "values": {"volume": 10.92, "a": 9.623, "b": 8.723, "c": 5.342, "β": 103.06}, "minus_measured": {"volume": 0.13, "a": 0.103, "b": 0.004, "c": 0.001, "β": -0.09}, "volume_above_measured_percent": 1.2, "magnetic_order": "antiferromagnetic", "vCPU_hours": 3.0, "longest_run": "Our DFT code, revPBE+D3 single point with band energies (40 atoms, 90 k-points, bands at 67 k-points, spin-polarised): 1.9 min on 16 vCPUs (Intel Xeon)"}, {"method": "rVV10", "program": "VASP 6.6.1", "values": {"volume": 11.19, "a": 9.692, "b": 8.799, "c": 5.392, "β": 103.15}, "minus_measured": {"volume": 0.4, "a": 0.172, "b": 0.08, "c": 0.051, "β": 0.0}, "volume_above_measured_percent": 3.7, "magnetic_order": "antiferromagnetic"}, {"method": "vdW-DF-cx", "program": "VASP 6.6.1", "values": {"volume": 10.81, "a": 9.597, "b": 8.689, "c": 5.321, "β": 103.08}, "minus_measured": {"volume": 0.02, "a": 0.077, "b": -0.03, "c": -0.02, "β": -0.07}, "volume_above_measured_percent": 0.1, "magnetic_order": "antiferromagnetic"}, {"method": "vdW-DF2", "program": "VASP 6.6.1", "values": {"volume": 11.7, "a": 9.805, "b": 8.941, "c": 5.48, "β": 103.06}, "minus_measured": {"volume": 0.91, "a": 0.285, "b": 0.222, "c": 0.139, "β": -0.09}, "volume_above_measured_percent": 8.4, "magnetic_order": "antiferromagnetic"}, {"method": "vdW-DF3-opt2", "program": "VASP 6.6.1", "values": {"volume": 10.88, "a": 9.605, "b": 8.717, "c": 5.335, "β": 103.08}, "minus_measured": {"volume": 0.09, "a": 0.085, "b": -0.002, "c": -0.006, "β": -0.07}, "volume_above_measured_percent": 0.8, "magnetic_order": "antiferromagnetic"}], "meta-GGAs": [{"method": "LAK", "program": "VASP 6.6.1", "values": {"volume": 11.16, "a": 9.593, "b": 8.833, "c": 5.405, "β": 103}, "minus_measured": {"volume": 0.37, "a": 0.073, "b": 0.114, "c": 0.064, "β": -0.15}, "volume_above_measured_percent": 3.4, "magnetic_order": "ferromagnetic, undecided"}, {"method": "MS2", "program": "VASP 6.6.1", "values": {"volume": 10.84, "a": 9.546, "b": 8.726, "c": 5.343, "β": 102.99}, "minus_measured": {"volume": 0.05, "a": 0.026, "b": 0.007, "c": 0.002, "β": -0.16}, "volume_above_measured_percent": 0.5, "magnetic_order": "ferromagnetic, undecided"}, {"method": "r²SCAN", "program": "our DFT code", "values": {"volume": 10.83, "a": 9.529, "b": 8.73, "c": 5.344, "β": 103.01}, "minus_measured": {"volume": 0.04, "a": 0.009, "b": 0.011, "c": 0.003, "β": -0.14}, "volume_above_measured_percent": 0.3, "magnetic_order": "ferromagnetic, undecided", "vCPU_hours": 6.0, "longest_run": "Our DFT code, r²SCAN relaxation (80 atoms, 60 k-points, spin-polarised, 5 steps): 6.2 min on 16 vCPUs (Intel Xeon)"}, {"method": "r²SCAN", "program": "VASP 6.6.1", "values": {"volume": 10.87, "a": 9.547, "b": 8.738, "c": 5.349, "β": 103.03}, "minus_measured": {"volume": 0.08, "a": 0.027, "b": 0.019, "c": 0.008, "β": -0.12}, "volume_above_measured_percent": 0.7, "magnetic_order": "ferromagnetic, undecided"}, {"method": "r²SCAN+D3", "program": "our DFT code", "values": {"volume": 10.69, "a": 9.512, "b": 8.69, "c": 5.311, "β": 103.02}, "minus_measured": {"volume": -0.1, "a": -0.008, "b": -0.029, "c": -0.03, "β": -0.13}, "volume_above_measured_percent": -0.9, "magnetic_order": "antiferromagnetic", "vCPU_hours": 3.3, "longest_run": "Our DFT code, r²SCAN+D3 single point with band energies (40 atoms, 96 k-points, bands at 66 k-points, spin-polarised): 2.1 min on 16 vCPUs (AMD EPYC)"}, {"method": "r²SCAN+D4", "program": "our DFT code", "values": {"volume": 10.71, "a": 9.515, "b": 8.694, "c": 5.315, "β": 103.02}, "minus_measured": {"volume": -0.08, "a": -0.005, "b": -0.025, "c": -0.026, "β": -0.13}, "volume_above_measured_percent": -0.8, "magnetic_order": "antiferromagnetic, undecided", "vCPU_hours": 4.3, "longest_run": "Our DFT code, r²SCAN+D4 single point with band energies (40 atoms, 96 k-points, bands at 66 k-points, spin-polarised): 3.4 min on 16 vCPUs (Intel Xeon)"}, {"method": "r²SCAN+rVV10", "program": "our DFT code", "values": {"volume": 10.69, "a": 9.514, "b": 8.687, "c": 5.309, "β": 103.04}, "minus_measured": {"volume": -0.1, "a": -0.006, "b": -0.032, "c": -0.032, "β": -0.11}, "volume_above_measured_percent": -1.0, "magnetic_order": "antiferromagnetic", "vCPU_hours": 3.4, "longest_run": "Our DFT code, r²SCAN+rVV10 single point with band energies (40 atoms, 96 k-points, bands at 66 k-points, spin-polarised): 2.5 min on 16 vCPUs (Intel Xeon)"}, {"method": "SCAN", "program": "VASP 6.6.1", "values": {"volume": 10.81, "a": 9.53, "b": 8.729, "c": 5.337, "β": 103.06}, "minus_measured": {"volume": 0.02, "a": 0.01, "b": 0.01, "c": -0.004, "β": -0.09}, "volume_above_measured_percent": 0.2, "magnetic_order": "ferromagnetic, undecided"}], "functionals with a Hubbard U": [{"method": "PBE+U", "program": "our DFT code", "values": {"volume": 11.29, "a": 9.648, "b": 8.843, "c": 5.431, "β": 102.93}, "minus_measured": {"volume": 0.5, "a": 0.128, "b": 0.124, "c": 0.09, "β": -0.22}, "volume_above_measured_percent": 4.6, "magnetic_order": "ferromagnetic, undecided", "vCPU_hours": 3.6, "longest_run": "Our DFT code, PBE+U single point (40 atoms, 16 k-points, light settings): 3.3 min on 4 vCPUs (Intel Xeon)"}, {"method": "r²SCAN+U", "program": "our DFT code", "values": {"volume": 10.85, "a": 9.528, "b": 8.738, "c": 5.349, "β": 103}, "minus_measured": {"volume": 0.06, "a": 0.008, "b": 0.019, "c": 0.008, "β": -0.15}, "volume_above_measured_percent": 0.5, "magnetic_order": "ferromagnetic, undecided", "vCPU_hours": 2.8, "longest_run": "Our DFT code, r²SCAN+U single point (40 atoms, 96 k-points, spin-polarised): 78 s on 16 vCPUs (AMD EPYC)"}, {"method": "r²SCAN+U, at 300 K with vibrations", "program": "Our DFT code; the learned potential PET-OMat", "structure_from": "r²SCAN+U", "calculation": "quasi-harmonic phonons", "magnetic_order_of_its_ground_state": "ferromagnetic, undecided", "notes": ["Learned potentials only chose its wavevectors and screened its stability."], "values": {"volume": 10.98}, "details": {"volume": "and 10.85 without them"}, "minus_measured": {"volume": 0.19}, "vCPU_hours": 54, "longest_run": "Our DFT code, r²SCAN+U single point (80 atoms, 3×3×3 k-mesh, spin-polarised): 5.8 min on 16 vCPUs (Intel Xeon)"}], "hybrid functionals": [{"method": "B3LYP", "program": "our DFT code", "values": {"volume": 11.19, "a": 9.586, "b": 8.839, "c": 5.417, "β": 102.77}, "minus_measured": {"volume": 0.4, "a": 0.066, "b": 0.12, "c": 0.076, "β": -0.38}, "volume_above_measured_percent": 3.7, "magnetic_order": "ferromagnetic, undecided", "vCPU_hours": 15, "longest_run": "Our DFT code, r²SCAN relaxation (80 atoms, 60 k-points, spin-polarised, 5 steps): 6.2 min on 16 vCPUs (Intel Xeon)"}, {"method": "HSE06", "program": "our DFT code", "values": {"volume": 10.88, "a": 9.521, "b": 8.747, "c": 5.362, "β": 102.91}, "minus_measured": {"volume": 0.09, "a": 0.001, "b": 0.028, "c": 0.021, "β": -0.24}, "volume_above_measured_percent": 0.8, "magnetic_order": "ferromagnetic, undecided", "vCPU_hours": 14, "longest_run": "Our DFT code, r²SCAN relaxation (80 atoms, 60 k-points, spin-polarised, 5 steps): 6.2 min on 16 vCPUs (Intel Xeon)"}, {"method": "HSE06+D3", "program": "our DFT code", "values": {"volume": 10.58, "a": 9.466, "b": 8.659, "c": 5.296, "β": 102.98}, "minus_measured": {"volume": -0.21, "a": -0.054, "b": -0.06, "c": -0.045, "β": -0.17}, "volume_above_measured_percent": -2.0, "magnetic_order": "antiferromagnetic", "vCPU_hours": 10, "longest_run": "Our DFT code, HSE06+D3 single point (40 atoms, 12 k-points, spin-polarised): 6.9 min on 16 vCPUs (Intel Xeon)"}, {"method": "HSEsol", "program": "our DFT code", "values": {"volume": 10.57, "a": 9.445, "b": 8.659, "c": 5.306, "β": 103.05}, "minus_measured": {"volume": -0.22, "a": -0.075, "b": -0.06, "c": -0.035, "β": -0.1}, "volume_above_measured_percent": -2.1, "magnetic_order": "ferromagnetic, undecided", "vCPU_hours": 42, "longest_run": "Our DFT code, HSEsol relaxation (80 atoms, 4 k-points, spin-polarised, 5 steps): 29 min on 32 vCPUs (Intel Xeon)"}, {"method": "PBE0", "program": "our DFT code", "values": {"volume": 10.87, "a": 9.519, "b": 8.744, "c": 5.359, "β": 102.92}, "minus_measured": {"volume": 0.08, "a": -0.001, "b": 0.025, "c": 0.018, "β": -0.23}, "volume_above_measured_percent": 0.7, "magnetic_order": "ferromagnetic, undecided", "vCPU_hours": 14, "longest_run": "Our DFT code, r²SCAN relaxation (80 atoms, 60 k-points, spin-polarised, 5 steps): 6.2 min on 16 vCPUs (Intel Xeon)"}, {"method": "r²SCAN0", "program": "our DFT code", "values": {"volume": 10.66, "a": 9.459, "b": 8.695, "c": 5.319, "β": 103}, "minus_measured": {"volume": -0.13, "a": -0.061, "b": -0.024, "c": -0.022, "β": -0.15}, "volume_above_measured_percent": -1.3, "magnetic_order": "ferromagnetic, undecided", "vCPU_hours": 17, "longest_run": "Our DFT code, r²SCAN0 single point (80 atoms, 4 k-points, spin-polarised): 6.4 min on 32 vCPUs (AMD EPYC)"}, {"method": "r²SCANh", "program": "our DFT code", "values": {"volume": 10.75, "a": 9.499, "b": 8.715, "c": 5.333, "β": 102.99}, "minus_measured": {"volume": -0.04, "a": -0.021, "b": -0.004, "c": -0.008, "β": -0.16}, "volume_above_measured_percent": -0.4, "magnetic_order": "ferromagnetic, undecided", "vCPU_hours": 19, "longest_run": "Our DFT code, r²SCANh single point (80 atoms, 4 k-points, spin-polarised): 9.8 min on 32 vCPUs (Intel Xeon)"}]}, "without_a_value": [{"methods": ["revTPSS in VASP"], "why": "Our set-up doesn't run it."}, {"methods": ["OFR2 in VASP"], "why": "Our set-up doesn't run it."}, {"methods": ["AFQMC on the volume"], "why": "Our set-up doesn't run it: As it's set up here, AFQMC walks closed shells at one k-point, so it takes only an insulator without moments, and this crystal isn't one."}]}